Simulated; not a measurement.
{"formula": "TiAl", "space_group": "P4/mmm", "property": "formation and cohesive energy", "units": {"formation energy": "eV per atom", "cohesive energy": "eV per atom"}, "notes": ["A measured enthalpy of formation is usually for about 298 K, and from the elements in their standard states. It includes zero-point motion and the heat that the compound and its elements take up from 0 K, which a calculated formation energy leaves out.", "The starting structure is a calculated one from the Materials Project, with 2 atoms in the primitive cell.", "Each ground state has the lowest of a few collinear magnetic orders, which needn't be the real crystal's.", "A method without structure_from relaxed the crystal itself. Its time sums all of its runs on this crystal, with any search of magnetic orders. A method with structure_from starts from that ground state, whose runs its time leaves out, and so does one with relaxed_again_from, which then relaxes the crystal by its own method. Runs on elements and free atoms, which many crystals share, are mostly left out too. Machines differ, so like runs' times can differ severalfold. K-points are counted before symmetry."], "measured": [{"quantity": "enthalpy of formation", "value": -0.377, "conditions": "taken here to be of the form with space group P4/mmm", "source": "quoted by Wang et al., Materials, 2024"}, {"quantity": "cohesive energy", "value": 4.54, "conditions": "as an enthalpy, which we made from the first enthalpy of formation above and the elements' measured enthalpies of atomisation at 298 K", "source": "for the elements, Cox et al., CODATA Key Values for Thermodynamics, 1989", "remark": "Vibrations, and the free atoms' spin–orbit coupling, usually put such a value below the cohesive energy that is calculated without them, most of all with light or with heavy elements."}], "calculated": {"the local density approximation": [{"method": "LDA", "program": "our DFT code", "notes": ["Its PAW files were made for PBE, and in tests two programs' LDA formation energies typically differed by 0.01 eV per atom, and by 0.02 in oxides."], "values": {"formation energy": -0.412}, "minus_measured": {"formation energy": -0.035}, "magnetic_order": "none", "vCPU_hours": 0.08, "longest_run": "Our DFT code, LDA relaxation (2 atoms, 2,916 k-points, 5 steps): 13 s on 4 vCPUs (Intel Xeon)"}], "GGAs": [{"method": "AM05", "program": "VASP 6.6.1", "values": {"formation energy": -0.404}, "minus_measured": {"formation energy": -0.027}, "magnetic_order": "none"}, {"method": "BLYP", "program": "our DFT code", "values": {"formation energy": -0.403}, "minus_measured": {"formation energy": -0.026}, "magnetic_order": "none", "vCPU_hours": 0.23, "longest_run": "Our DFT code, BLYP relaxation (2 atoms, 2,700 k-points, spin-polarised, 5 steps): 57 s on 4 vCPUs (Intel Xeon)"}, {"method": "PBE", "program": "our DFT code", "values": {"formation energy": -0.405}, "minus_measured": {"formation energy": -0.028}, "magnetic_order": "none", "vCPU_hours": 0.12, "longest_run": "Our DFT code, PBE relaxation (2 atoms, 2,700 k-points, spin-polarised, 5 steps): 26 s on 4 vCPUs (AMD EPYC)"}, {"method": "PBEsol", "program": "our DFT code", "values": {"formation energy": -0.404}, "minus_measured": {"formation energy": -0.027}, "magnetic_order": "none", "vCPU_hours": 0.12, "longest_run": "Our DFT code, PBEsol single point (4 atoms, 864 k-points, spin-polarised, light settings): 22 s on 4 vCPUs (Intel Xeon)"}, {"method": "revPBE", "program": "our DFT code", "values": {"formation energy": -0.4}, "minus_measured": {"formation energy": -0.023}, "magnetic_order": "none", "vCPU_hours": 0.15, "longest_run": "Our DFT code, revPBE relaxation (2 atoms, 2,700 k-points, spin-polarised, 6 steps): 29 s on 4 vCPUs (AMD EPYC)"}, {"method": "RPBE", "program": "our DFT code", "values": {"formation energy": -0.399}, "minus_measured": {"formation energy": -0.022}, "magnetic_order": "none", "vCPU_hours": 0.2, "longest_run": "Our DFT code, RPBE relaxation (2 atoms, 2,700 k-points, spin-polarised, 5 steps): 62 s on 4 vCPUs (Intel Xeon)"}], "GGAs with dispersion forces": [{"method": "BEEF-vdW", "program": "VASP 6.6.1", "values": {"formation energy": -0.415}, "minus_measured": {"formation energy": -0.038}, "magnetic_order": "none"}, {"method": "optB86b-vdW", "program": "VASP 6.6.1", "values": {"formation energy": -0.408}, "minus_measured": {"formation energy": -0.031}, "magnetic_order": "none"}, {"method": "optB88-vdW", "program": "VASP 6.6.1", "values": {"formation energy": -0.416}, "minus_measured": {"formation energy": -0.039}, "magnetic_order": "none"}, {"method": "PBE+D3", "program": "our DFT code", "values": {"formation energy": -0.41}, "minus_measured": {"formation energy": -0.033}, "magnetic_order": "none", "vCPU_hours": 0.16, "longest_run": "Our DFT code, PBE+D3 relaxation (2 atoms, 2,700 k-points, spin-polarised, 6 steps): 37 s on 4 vCPUs (Intel Xeon)"}, {"method": "rev-vdW-DF2", "program": "VASP 6.6.1", "values": {"formation energy": -0.408}, "minus_measured": {"formation energy": -0.031}, "magnetic_order": "none"}, {"method": "revPBE+D3", "program": "our DFT code", "values": {"formation energy": -0.413}, "minus_measured": {"formation energy": -0.036}, "magnetic_order": "none", "vCPU_hours": 0.2, "longest_run": "Our DFT code, revPBE+D3 relaxation (2 atoms, 2,700 k-points, spin-polarised, 6 steps): 39 s on 4 vCPUs (Intel Xeon)"}, {"method": "rVV10", "program": "VASP 6.6.1", "values": {"formation energy": -0.404}, "minus_measured": {"formation energy": -0.027}, "magnetic_order": "none"}, {"method": "vdW-DF-cx", "program": "VASP 6.6.1", "values": {"formation energy": -0.405}, "minus_measured": {"formation energy": -0.028}, "magnetic_order": "none"}, {"method": "vdW-DF2", "program": "VASP 6.6.1", "values": {"formation energy": -0.406}, "minus_measured": {"formation energy": -0.029}, "magnetic_order": "none"}, {"method": "vdW-DF3-opt2", "program": "VASP 6.6.1", "values": {"formation energy": -0.408}, "minus_measured": {"formation energy": -0.031}, "magnetic_order": "none"}], "meta-GGAs": [{"method": "LAK", "program": "VASP 6.6.1", "notes": ["Its formation energy is from ω-Ti (space group P6/mmm, ferrimagnetic in LAK, unlike the real metal; LAK puts this form 16 meV per atom lower than hcp Ti) and fcc Al (space group Fm-3m)."], "values": {"formation energy": -0.458}, "minus_measured": {"formation energy": -0.081}, "magnetic_order": "antiferromagnetic"}, {"method": "MS2", "program": "VASP 6.6.1", "notes": ["In our tests on magnetic metals, MS2's runs in VASP on one structure settled in states up to 0.17 eV per atom apart."], "values": {"formation energy": -0.427}, "minus_measured": {"formation energy": -0.05}, "magnetic_order": "antiferromagnetic, undecided"}, {"method": "revTPSS", "program": "VASP 6.6.1", "notes": ["In our tests this functional took one or more elements, which it isn't run on, to energies that seem too low by over 0.1 eV per atom. A compound could do the same."], "values": {"formation energy": -0.412}, "minus_measured": {"formation energy": -0.035}, "magnetic_order": "none"}, {"method": "r²SCAN", "program": "our DFT code", "notes": ["Its formation energy is from ω-Ti (space group P6/mmm, lower in r²SCAN than its usual form) and fcc Al (space group Fm-3m)."], "values": {"formation energy": -0.445, "cohesive energy": 4.58}, "minus_measured": {"formation energy": -0.068, "cohesive energy": 0.04}, "magnetic_order": "antiferromagnetic, undecided", "vCPU_hours": 0.77, "longest_run": "Our DFT code, r²SCAN relaxation (4 atoms, 3,200 k-points, spin-polarised, 5 steps): 82 s on 16 vCPUs (Intel Xeon)"}, {"method": "r²SCAN", "program": "VASP 6.6.1", "notes": ["Its formation energy is from ω-Ti (space group P6/mmm, lower in r²SCAN than its usual form) and fcc Al (space group Fm-3m)."], "values": {"formation energy": -0.444, "cohesive energy": 4.58}, "minus_measured": {"formation energy": -0.067, "cohesive energy": 0.04}, "magnetic_order": "antiferromagnetic, undecided"}, {"method": "r²SCAN+D3", "program": "our DFT code", "values": {"formation energy": -0.446}, "minus_measured": {"formation energy": -0.069}, "magnetic_order": "none", "vCPU_hours": 0.6, "longest_run": "Our DFT code, r²SCAN+D3 relaxation (2 atoms, 2,700 k-points, spin-polarised, 7 steps): 2.4 min on 4 vCPUs (Intel Xeon)"}, {"method": "r²SCAN+D4", "program": "our DFT code", "values": {"formation energy": -0.446}, "minus_measured": {"formation energy": -0.069}, "magnetic_order": "antiferromagnetic, undecided", "vCPU_hours": 0.65, "longest_run": "Our DFT code, r²SCAN+D4 relaxation (2 atoms, 2,700 k-points, spin-polarised, 5 steps): 2.3 min on 4 vCPUs (Intel Xeon)"}, {"method": "r²SCAN+rVV10", "program": "our DFT code", "notes": ["Its formation energy is from ω-Ti (space group P6/mmm, lower in r²SCAN+rVV10 than its usual form) and fcc Al (space group Fm-3m)."], "values": {"formation energy": -0.443, "cohesive energy": 4.77}, "minus_measured": {"formation energy": -0.066, "cohesive energy": 0.23}, "magnetic_order": "antiferromagnetic, undecided", "vCPU_hours": 0.92, "longest_run": "Our DFT code, r²SCAN+rVV10 relaxation (4 atoms, 3,200 k-points, spin-polarised, 5 steps): 97 s on 16 vCPUs (Intel Xeon)"}, {"method": "SCAN", "program": "VASP 6.6.1", "notes": ["Its formation energy is from ω-Ti (space group P6/mmm, ferrimagnetic in SCAN, unlike the real metal; SCAN puts this form 27 meV per atom lower than hcp Ti) and fcc Al (space group Fm-3m)."], "values": {"formation energy": -0.441}, "minus_measured": {"formation energy": -0.064}, "magnetic_order": "antiferromagnetic"}], "hybrid functionals": [{"method": "HSE06", "program": "our DFT code", "values": {"formation energy": -0.485}, "minus_measured": {"formation energy": -0.108}, "magnetic_order": "antiferromagnetic, undecided", "vCPU_hours": 5.7, "longest_run": "Our DFT code, HSE06 relaxation (4 atoms, 864 k-points, spin-polarised, 4 steps): 9.0 min on 16 vCPUs (AMD EPYC)", "notes_on_the_results": {"notes": ["Its formation energy is from ω-Ti (space group P6/mmm, ferrimagnetic in the lowest state that our search found in HSE06, unlike the real metal; HSE06 puts this form 38 meV per atom lower than hcp Ti) and fcc Al (space group Fm-3m)."]}}, {"method": "HSE06+D3", "program": "our DFT code", "values": {"formation energy": -0.489}, "minus_measured": {"formation energy": -0.112}, "magnetic_order": "antiferromagnetic, undecided", "vCPU_hours": 6.7, "longest_run": "Our DFT code, HSE06+D3 relaxation (4 atoms, 864 k-points, spin-polarised, 5 steps): 8.9 min on 16 vCPUs (AMD EPYC)", "notes_on_the_results": {"notes": ["Its formation energy is from ω-Ti (space group P6/mmm, ferrimagnetic in the lowest state that our search found in HSE06+D3, unlike the real metal; HSE06+D3 puts this form 37 meV per atom lower than hcp Ti) and fcc Al (space group Fm-3m)."]}}, {"method": "HSEsol", "program": "our DFT code", "values": {"formation energy": -0.478}, "minus_measured": {"formation energy": -0.101}, "magnetic_order": "antiferromagnetic, undecided", "vCPU_hours": 5.7, "longest_run": "Our DFT code, HSEsol relaxation (4 atoms, 864 k-points, spin-polarised, 4 steps): 8.2 min on 16 vCPUs (AMD EPYC)", "notes_on_the_results": {"notes": ["Its formation energy is from ω-Ti (space group P6/mmm, ferrimagnetic in the lowest state that our search found in HSEsol, unlike the real metal; HSEsol puts this form 27 meV per atom lower than hcp Ti) and fcc Al (space group Fm-3m)."]}}, {"method": "r²SCAN0", "program": "our DFT code", "values": {"formation energy": -0.558}, "minus_measured": {"formation energy": -0.181}, "magnetic_order": "antiferromagnetic, undecided", "vCPU_hours": 6.7, "longest_run": "Our DFT code, r²SCAN0 relaxation (4 atoms, 864 k-points, spin-polarised, 4 steps): 12 min on 16 vCPUs (Intel Xeon)", "notes_on_the_results": {"notes": ["Its formation energy is from ω-Ti (space group P6/mmm, ferrimagnetic in the lowest state that our search found in r²SCAN0, unlike the real metal; r²SCAN0 puts this form 99 meV per atom lower than hcp Ti) and fcc Al (space group Fm-3m)."]}}]}}